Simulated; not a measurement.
{"formula": "SmScO3", "space_group": "Pnma", "property": "cell", "units": {"volume": "Å³ per atom", "a": "Å", "b": "Å", "c": "Å"}, "notes": ["The measured volume is a single paper's, mostly at room temperature, and other papers' can differ from it by 1 or 2%.", "A calculated cell leaves out zero-point and thermal expansion, unless its method names them.", "The starting structure is a measured one from the Crystallography Open Database, with 20 atoms in the primitive cell.", "Our PAW files hold the 4f electrons of Sm in the core, as those of a trivalent ion, so its 4f moments and levels are left out unless a method treats that shell by name.", "A method without structure_from relaxed the crystal itself. Its time sums all of its runs on this crystal, with any search of magnetic orders. A method with structure_from starts from that ground state, whose runs its time leaves out, and so does one with relaxed_again_from, which then relaxes the crystal by its own method. Runs on elements and free atoms, which many crystals share, are mostly left out too. Machines differ, so like runs' times can differ severalfold. K-points are counted before symmetry."], "measured": [{"quantity": "volume", "value": 12.7, "conditions": "at an unlisted temperature", "source": "Liferovich and Mitchell, Journal of Solid State Chemistry 177, 2188, 2004; COD 1532830"}, {"quantity": "a", "value": 5.762, "conditions": "at an unlisted temperature", "source": "Liferovich and Mitchell, Journal of Solid State Chemistry 177, 2188, 2004; COD 1532830"}, {"quantity": "b", "value": 7.967, "conditions": "at an unlisted temperature", "source": "Liferovich and Mitchell, Journal of Solid State Chemistry 177, 2188, 2004; COD 1532830"}, {"quantity": "c", "value": 5.534, "conditions": "at an unlisted temperature", "source": "Liferovich and Mitchell, Journal of Solid State Chemistry 177, 2188, 2004; COD 1532830"}], "calculated": {"the local density approximation": [{"method": "LDA", "program": "our DFT code", "values": {"volume": 12.13, "a": 5.701, "b": 7.835, "c": 5.433}, "minus_measured": {"volume": -0.57, "a": -0.061, "b": -0.132, "c": -0.101}, "volume_above_measured_percent": -4.5, "vCPU_hours": 0.077, "longest_run": "Our DFT code, LDA relaxation (20 atoms, 36 k-points, 7 steps): 26 s on 4 vCPUs (AMD EPYC)"}], "GGAs": [{"method": "AM05", "program": "VASP 6.6.1", "values": {"volume": 12.52, "a": 5.746, "b": 7.941, "c": 5.487}, "minus_measured": {"volume": -0.18, "a": -0.016, "b": -0.026, "c": -0.047}, "volume_above_measured_percent": -1.4}, {"method": "BLYP", "program": "our DFT code", "values": {"volume": 13.31, "a": 5.856, "b": 8.123, "c": 5.596}, "minus_measured": {"volume": 0.61, "a": 0.094, "b": 0.156, "c": 0.062}, "volume_above_measured_percent": 4.8, "vCPU_hours": 0.09, "longest_run": "Our DFT code, BLYP relaxation (20 atoms, 36 k-points, 8 steps): 33 s on 4 vCPUs (AMD EPYC)"}, {"method": "PBE", "program": "VASP 6.6.1", "values": {"volume": 12.93, "a": 5.803, "b": 8.034, "c": 5.545}, "minus_measured": {"volume": 0.23, "a": 0.041, "b": 0.067, "c": 0.011}, "volume_above_measured_percent": 1.8}, {"method": "PBE", "program": "our DFT code", "values": {"volume": 12.93, "a": 5.804, "b": 8.035, "c": 5.545}, "minus_measured": {"volume": 0.23, "a": 0.042, "b": 0.068, "c": 0.011}, "volume_above_measured_percent": 1.8, "vCPU_hours": 0.12, "longest_run": "Our DFT code, PBE relaxation (20 atoms, 36 k-points, 7 steps): 28 s on 4 vCPUs (AMD EPYC)"}, {"method": "PBEsol", "program": "our DFT code", "values": {"volume": 12.48, "a": 5.745, "b": 7.923, "c": 5.483}, "minus_measured": {"volume": -0.22, "a": -0.017, "b": -0.044, "c": -0.051}, "volume_above_measured_percent": -1.8, "vCPU_hours": 0.073, "longest_run": "Our DFT code, PBEsol relaxation (20 atoms, 36 k-points, 6 steps): 23 s on 4 vCPUs (AMD EPYC)"}, {"method": "PBEsol", "program": "VASP 6.6.1", "values": {"volume": 12.48, "a": 5.744, "b": 7.923, "c": 5.484}, "minus_measured": {"volume": -0.22, "a": -0.018, "b": -0.044, "c": -0.05}, "volume_above_measured_percent": -1.8}, {"method": "revPBE", "program": "our DFT code", "values": {"volume": 13.18, "a": 5.833, "b": 8.103, "c": 5.578}, "minus_measured": {"volume": 0.48, "a": 0.071, "b": 0.136, "c": 0.044}, "volume_above_measured_percent": 3.8, "vCPU_hours": 0.099, "longest_run": "Our DFT code, revPBE relaxation (20 atoms, 36 k-points, 7 steps): 30 s on 4 vCPUs (AMD EPYC)"}, {"method": "RPBE", "program": "our DFT code", "values": {"volume": 13.28, "a": 5.844, "b": 8.129, "c": 5.59}, "minus_measured": {"volume": 0.58, "a": 0.082, "b": 0.162, "c": 0.056}, "volume_above_measured_percent": 4.5, "vCPU_hours": 0.087, "longest_run": "Our DFT code, RPBE relaxation (20 atoms, 36 k-points, 7 steps): 30 s on 4 vCPUs (AMD EPYC)"}], "GGAs with dispersion forces": [{"method": "BEEF-vdW", "program": "VASP 6.6.1", "values": {"volume": 13.04, "a": 5.822, "b": 8.053, "c": 5.564}, "minus_measured": {"volume": 0.34, "a": 0.06, "b": 0.086, "c": 0.03}, "volume_above_measured_percent": 2.7}, {"method": "optB86b-vdW", "program": "VASP 6.6.1", "values": {"volume": 12.66, "a": 5.777, "b": 7.956, "c": 5.511}, "minus_measured": {"volume": -0.04, "a": 0.015, "b": -0.011, "c": -0.023}, "volume_above_measured_percent": -0.3}, {"method": "optB88-vdW", "program": "VASP 6.6.1", "values": {"volume": 12.79, "a": 5.795, "b": 7.981, "c": 5.529}, "minus_measured": {"volume": 0.09, "a": 0.033, "b": 0.014, "c": -0.005}, "volume_above_measured_percent": 0.7}, {"method": "PBE+D3", "program": "our DFT code", "values": {"volume": 12.67, "a": 5.773, "b": 7.966, "c": 5.511}, "minus_measured": {"volume": -0.03, "a": 0.011, "b": -0.001, "c": -0.023}, "volume_above_measured_percent": -0.2, "vCPU_hours": 0.089, "longest_run": "Our DFT code, PBE+D3 relaxation (20 atoms, 36 k-points, 7 steps): 29 s on 4 vCPUs (AMD EPYC)"}, {"method": "rev-vdW-DF2", "program": "VASP 6.6.1", "values": {"volume": 12.69, "a": 5.78, "b": 7.962, "c": 5.515}, "minus_measured": {"volume": -0.01, "a": 0.018, "b": -0.005, "c": -0.019}, "volume_above_measured_percent": -0.1}, {"method": "revPBE+D3", "program": "our DFT code", "values": {"volume": 12.67, "a": 5.774, "b": 7.966, "c": 5.511}, "minus_measured": {"volume": -0.03, "a": 0.012, "b": -0.001, "c": -0.023}, "volume_above_measured_percent": -0.2, "vCPU_hours": 0.078, "longest_run": "Our DFT code, revPBE+D3 relaxation (20 atoms, 36 k-points, 7 steps): 29 s on 4 vCPUs (AMD EPYC)"}, {"method": "rVV10", "program": "VASP 6.6.1", "values": {"volume": 13.05, "a": 5.833, "b": 8.033, "c": 5.569}, "minus_measured": {"volume": 0.35, "a": 0.071, "b": 0.066, "c": 0.035}, "volume_above_measured_percent": 2.7}, {"method": "vdW-DF-cx", "program": "VASP 6.6.1", "values": {"volume": 12.55, "a": 5.76, "b": 7.93, "c": 5.495}, "minus_measured": {"volume": -0.15, "a": -0.002, "b": -0.037, "c": -0.039}, "volume_above_measured_percent": -1.2}, {"method": "vdW-DF2", "program": "VASP 6.6.1", "values": {"volume": 13.52, "a": 5.898, "b": 8.14, "c": 5.63}, "minus_measured": {"volume": 0.82, "a": 0.136, "b": 0.173, "c": 0.096}, "volume_above_measured_percent": 6.4}, {"method": "vdW-DF3-opt2", "program": "VASP 6.6.1", "values": {"volume": 12.63, "a": 5.774, "b": 7.947, "c": 5.507}, "minus_measured": {"volume": -0.07, "a": 0.012, "b": -0.02, "c": -0.027}, "volume_above_measured_percent": -0.5}], "meta-GGAs": [{"method": "LAK", "program": "VASP 6.6.1", "values": {"volume": 13.0, "a": 5.817, "b": 8.04, "c": 5.56}, "minus_measured": {"volume": 0.3, "a": 0.055, "b": 0.073, "c": 0.026}, "volume_above_measured_percent": 2.4}, {"method": "MS2", "program": "VASP 6.6.1", "values": {"volume": 12.59, "a": 5.749, "b": 7.966, "c": 5.498}, "minus_measured": {"volume": -0.11, "a": -0.013, "b": -0.001, "c": -0.036}, "volume_above_measured_percent": -0.9}, {"method": "revTPSS", "program": "VASP 6.6.1", "values": {"volume": 12.73, "a": 5.782, "b": 7.974, "c": 5.522}, "minus_measured": {"volume": 0.03, "a": 0.02, "b": 0.007, "c": -0.012}, "volume_above_measured_percent": 0.2}, {"method": "r²SCAN", "program": "our DFT code", "values": {"volume": 12.68, "a": 5.774, "b": 7.966, "c": 5.513}, "minus_measured": {"volume": -0.02, "a": 0.012, "b": -0.001, "c": -0.021}, "volume_above_measured_percent": -0.2, "vCPU_hours": 0.12, "longest_run": "Our DFT code, r²SCAN single point (20 atoms, 150 k-points): 26 s on 4 vCPUs (Intel Xeon Platinum 8375C)"}, {"method": "r²SCAN", "program": "VASP 6.6.1", "values": {"volume": 12.69, "a": 5.772, "b": 7.969, "c": 5.516}, "minus_measured": {"volume": -0.01, "a": 0.01, "b": 0.002, "c": -0.018}, "volume_above_measured_percent": -0.1}, {"method": "r²SCAN+D3", "program": "our DFT code", "values": {"volume": 12.56, "a": 5.759, "b": 7.936, "c": 5.497}, "minus_measured": {"volume": -0.14, "a": -0.003, "b": -0.031, "c": -0.037}, "volume_above_measured_percent": -1.1, "vCPU_hours": 0.11, "longest_run": "Our DFT code, r²SCAN+D3 single point (20 atoms, 150 k-points): 21 s on 4 vCPUs (AMD EPYC)"}, {"method": "r²SCAN+D4", "program": "our DFT code", "values": {"volume": 12.59, "a": 5.76, "b": 7.946, "c": 5.501}, "minus_measured": {"volume": -0.11, "a": -0.002, "b": -0.021, "c": -0.033}, "volume_above_measured_percent": -0.9, "vCPU_hours": 0.093, "longest_run": "Our DFT code, r²SCAN+D4 single point (20 atoms, 150 k-points): 23 s on 4 vCPUs (AMD EPYC)"}, {"method": "r²SCAN+rVV10", "program": "our DFT code", "values": {"volume": 12.57, "a": 5.761, "b": 7.937, "c": 5.499}, "minus_measured": {"volume": -0.13, "a": -0.001, "b": -0.03, "c": -0.035}, "volume_above_measured_percent": -1.0, "vCPU_hours": 0.14, "longest_run": "Our DFT code, r²SCAN+rVV10 single point (20 atoms, 150 k-points): 12 s on 16 vCPUs (Intel Xeon)"}, {"method": "SCAN", "program": "VASP 6.6.1", "values": {"volume": 12.59, "a": 5.754, "b": 7.956, "c": 5.502}, "minus_measured": {"volume": -0.11, "a": -0.008, "b": -0.011, "c": -0.032}, "volume_above_measured_percent": -0.9}], "hybrid functionals": [{"method": "B3LYP", "program": "our DFT code", "values": {"volume": 12.98, "a": 5.808, "b": 8.047, "c": 5.552}, "minus_measured": {"volume": 0.28, "a": 0.046, "b": 0.08, "c": 0.018}, "volume_above_measured_percent": 2.2, "vCPU_hours": 0.93, "longest_run": "Our DFT code, B3LYP relaxation (20 atoms, 18 k-points, 6 steps): 2.6 min on 16 vCPUs (AMD EPYC)"}, {"method": "HSE06", "program": "our DFT code", "values": {"volume": 12.64, "a": 5.76, "b": 7.967, "c": 5.508}, "minus_measured": {"volume": -0.06, "a": -0.002, "b": 0.0, "c": -0.026}, "volume_above_measured_percent": -0.5, "vCPU_hours": 0.89, "longest_run": "Our DFT code, HSE06 relaxation (20 atoms, 18 k-points, 6 steps): 2.6 min on 16 vCPUs (AMD EPYC)"}, {"method": "HSE06+D3", "program": "our DFT code", "values": {"volume": 12.31, "a": 5.721, "b": 7.881, "c": 5.462}, "minus_measured": {"volume": -0.39, "a": -0.041, "b": -0.086, "c": -0.072}, "volume_above_measured_percent": -3.1, "vCPU_hours": 1.2, "longest_run": "Our DFT code, HSE06+D3 relaxation (20 atoms, 18 k-points, 6 steps): 3.2 min on 16 vCPUs (Intel Xeon)"}, {"method": "HSEsol", "program": "our DFT code", "values": {"volume": 12.34, "a": 5.721, "b": 7.892, "c": 5.466}, "minus_measured": {"volume": -0.36, "a": -0.041, "b": -0.075, "c": -0.068}, "volume_above_measured_percent": -2.8, "vCPU_hours": 1.2, "longest_run": "Our DFT code, HSEsol relaxation (20 atoms, 18 k-points, 6 steps): 3.6 min on 16 vCPUs (Intel Xeon)"}, {"method": "PBE0", "program": "our DFT code", "values": {"volume": 12.64, "a": 5.761, "b": 7.965, "c": 5.509}, "minus_measured": {"volume": -0.06, "a": -0.001, "b": -0.002, "c": -0.025}, "volume_above_measured_percent": -0.5, "vCPU_hours": 2.6, "longest_run": "Our DFT code, PBE0 relaxation (20 atoms, 18 k-points, 6 steps): 8.9 min on 16 vCPUs (Intel Xeon)"}, {"method": "r²SCAN0", "program": "our DFT code", "values": {"volume": 12.53, "a": 5.749, "b": 7.935, "c": 5.495}, "minus_measured": {"volume": -0.17, "a": -0.013, "b": -0.032, "c": -0.039}, "volume_above_measured_percent": -1.3, "vCPU_hours": 1.3, "longest_run": "Our DFT code, r²SCAN0 relaxation (20 atoms, 18 k-points, 4 steps): 3.8 min on 16 vCPUs (AMD EPYC)"}, {"method": "r²SCANh", "program": "our DFT code", "values": {"volume": 12.62, "a": 5.762, "b": 7.953, "c": 5.506}, "minus_measured": {"volume": -0.08, "a": 0.0, "b": -0.014, "c": -0.028}, "volume_above_measured_percent": -0.7, "vCPU_hours": 0.86, "longest_run": "Our DFT code, r²SCANh relaxation (20 atoms, 18 k-points, 4 steps): 2.2 min on 16 vCPUs (Intel Xeon)"}]}, "without_a_value": [{"methods": ["HSE06 in VASP"], "why": "Our set-up doesn't run it."}, {"methods": ["r²SCAN in ABINIT"], "why": "Our set-up doesn't run it."}, {"methods": ["r²SCAN-L in VASP"], "why": "Our set-up doesn't run it."}, {"methods": ["OFR2 in VASP"], "why": "Our set-up doesn't run it."}]}